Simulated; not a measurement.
{"formula": "Mo3Sb7", "space_group": "Im-3m", "property": "stiffness", "units": {"bulk modulus": "GPa", "elastic constant C₁₁": "GPa", "elastic constant C₁₂": "GPa", "elastic constant C₄₄": "GPa"}, "notes": ["Crystals usually soften as they warm, so a modulus that is measured at room temperature tends to lie below the true one at 0 K.", "The starting structure is a calculated one from the Alexandria database, with 20 atoms in the primitive cell.", "A method without structure_from relaxed the crystal itself. Its time sums all of its runs on this crystal, with any search of magnetic orders. A method with structure_from starts from that ground state, whose runs its time leaves out, and so does one with relaxed_again_from, which then relaxes the crystal by its own method. Runs on elements and free atoms, which many crystals share, are mostly left out too. Machines differ, so like runs' times can differ severalfold. K-points are counted before symmetry."], "notes_on_several_methods": [{"methods": "all", "note": "Those differ slightly, which adds to the error of any difference between the runs, and can by itself fail a check."}], "measured": [{"quantity": "bulk modulus", "value": 117, "conditions": "at 300 K", "source": "quoted by Bansal et al., arXiv:1512.03120, 2015"}, {"quantity": "elastic constant C₁₁", "value": 178, "conditions": "at 300 K", "source": "quoted by Bansal et al., arXiv:1512.03120, 2015"}, {"quantity": "elastic constant C₁₂", "value": 87, "conditions": "at 300 K", "source": "quoted by Bansal et al., arXiv:1512.03120, 2015"}, {"quantity": "elastic constant C₄₄", "value": 68, "conditions": "at 300 K", "source": "quoted by Bansal et al., arXiv:1512.03120, 2015"}], "calculated": {"hybrid functionals": [{"method": "B3LYP", "program": "dft", "structure_from": "B3LYP", "calculation": "small strains in a hybrid", "notes": ["The DFT code strained the relaxed crystal in B3LYP. Its stresses are corrected for a coarse k-mesh by runs of r²SCAN.", "With unscreened exchange a metal's shear constants may be further off."], "values": {"bulk modulus": 113, "elastic constant C₁₁": 136, "elastic constant C₁₂": 101, "elastic constant C₄₄": 67.0}, "minus_measured": {"bulk modulus": -4, "elastic constant C₁₁": -42, "elastic constant C₁₂": 14, "elastic constant C₄₄": -1.0}, "vCPU_hours": 9.2, "longest_run": "B3LYP relaxation in a fixed cell for the elastic constants (20 atoms, 2×2×2 k-mesh, 10 steps): 18 min on 16 vCPUs (Intel Xeon)", "notes_on_the_results": {"notes": ["With 27 k-points on the coarse mesh in place of 8, the bulk and shear moduli are 111 and 42.6 GPa, and single strains' stiffnesses move by up to 28%."]}}, {"method": "HSE06", "program": "dft", "structure_from": "HSE06", "calculation": "small strains in HSE06", "notes": ["The DFT code strained the relaxed crystal in HSE06. Its stresses are corrected for a coarse k-mesh by runs of r²SCAN."], "values": {"bulk modulus": 133, "elastic constant C₁₁": 182, "elastic constant C₁₂": 108, "elastic constant C₄₄": 78.5}, "minus_measured": {"bulk modulus": 16, "elastic constant C₁₁": 4, "elastic constant C₁₂": 21, "elastic constant C₄₄": 10.5}, "vCPU_hours": 9.4, "longest_run": "HSE06 relaxation in a fixed cell for the elastic constants (20 atoms, 2×2×2 k-mesh, 13 steps): 17 min on 16 vCPUs (Intel Xeon)", "notes_on_the_results": {"notes": ["With 27 k-points on the coarse mesh in place of 8, the bulk and shear moduli are 133 and 57.7 GPa, and single strains' stiffnesses move by up to 3%."]}}, {"method": "HSE06+D3", "program": "dft", "structure_from": "HSE06+D3", "calculation": "small strains in HSE06", "notes": ["The DFT code strained the relaxed crystal in HSE06+D3. Its stresses are corrected for a coarse k-mesh by runs of r²SCAN+rVV10."], "values": {"bulk modulus": 148, "elastic constant C₁₁": 207, "elastic constant C₁₂": 119, "elastic constant C₄₄": 83.0}, "minus_measured": {"bulk modulus": 31, "elastic constant C₁₁": 29, "elastic constant C₁₂": 32, "elastic constant C₄₄": 15.0}, "vCPU_hours": 8.1, "longest_run": "HSE06+D3 relaxation in a fixed cell for the elastic constants (20 atoms, 2×2×2 k-mesh, 6 steps): 9.1 min on 16 vCPUs (Intel Xeon)", "notes_on_the_results": {"notes": ["With 27 k-points on the coarse mesh in place of 8, the bulk and shear moduli are 149 and 64.0 GPa, and single strains' stiffnesses move by up to 2%."]}}, {"method": "HSEsol", "program": "dft", "structure_from": "HSEsol", "calculation": "small strains in a hybrid", "notes": ["The DFT code strained the relaxed crystal in HSEsol. Its stresses are corrected for a coarse k-mesh by runs of r²SCAN."], "values": {"bulk modulus": 140, "elastic constant C₁₁": 194, "elastic constant C₁₂": 113, "elastic constant C₄₄": 81.0}, "minus_measured": {"bulk modulus": 23, "elastic constant C₁₁": 16, "elastic constant C₁₂": 26, "elastic constant C₄₄": 13.0}, "vCPU_hours": 9.7, "longest_run": "HSEsol relaxation in a fixed cell for the elastic constants (20 atoms, 2×2×2 k-mesh, 13 steps): 20 min on 16 vCPUs (Intel Xeon)", "notes_on_the_results": {"notes": ["With 27 k-points on the coarse mesh in place of 8, the bulk and shear moduli are 140 and 60.7 GPa, and single strains' stiffnesses move by up to 2%."]}}, {"method": "PBE0", "program": "dft", "structure_from": "PBE0", "calculation": "small strains in a hybrid", "notes": ["The DFT code strained the relaxed crystal in PBE0. Its stresses are corrected for a coarse k-mesh by runs of r²SCAN.", "With unscreened exchange a metal's shear constants may be further off."], "values": {"bulk modulus": 130, "elastic constant C₁₁": 163, "elastic constant C₁₂": 114, "elastic constant C₄₄": 71.5}, "minus_measured": {"bulk modulus": 13, "elastic constant C₁₁": -15, "elastic constant C₁₂": 27, "elastic constant C₄₄": 3.5}, "vCPU_hours": 10, "longest_run": "PBE0 relaxation in a fixed cell for the elastic constants (20 atoms, 2×2×2 k-mesh, 8 steps): 13 min on 16 vCPUs (Intel Xeon)", "notes_on_the_results": {"notes": ["With 27 k-points on the coarse mesh in place of 8, the bulk and shear moduli are 132 and 47.4 GPa, and single strains' stiffnesses move by up to 6%."]}}, {"method": "r²SCANh", "program": "dft", "structure_from": "r²SCANh", "calculation": "small strains in a hybrid", "notes": ["The DFT code strained the relaxed crystal in r²SCANh. Its stresses are corrected for a coarse k-mesh by runs of r²SCAN.", "With unscreened exchange a metal's shear constants may be further off."], "values": {"bulk modulus": 128, "elastic constant C₁₁": 170, "elastic constant C₁₂": 107, "elastic constant C₄₄": 74.3}, "minus_measured": {"bulk modulus": 11, "elastic constant C₁₁": -8, "elastic constant C₁₂": 20, "elastic constant C₄₄": 6.3}, "vCPU_hours": 12, "longest_run": "r²SCANh relaxation in a fixed cell for the elastic constants (20 atoms, 2×2×2 k-mesh, 15 steps): 24 min on 16 vCPUs (Intel Xeon)", "notes_on_the_results": {"notes": ["With 27 k-points on the coarse mesh in place of 8, the bulk and shear moduli are 128 and 52.5 GPa, and single strains' stiffnesses move by up to 2%."]}}]}, "without_a_value": [{"methods": ["small strains in a hybrid, on r²SCAN0"], "why": "It ran, and gave no value of this that we count. Its report says: There are no reliable elastic constants in r²SCAN0. A strained cell lies 5.5 meV per atom lower than it would if its stress were linear in the strain, so the stresses give no reliable elastic constants. That can happen where a strain lets an open shell's orbitals or spins settle into another state, or where the crystal is near an instability."}]}